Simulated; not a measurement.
{"formula": "BeO", "space_group": "P6_3mc", "property": "cell", "units": {"volume": "Å³ per atom", "a": "Å", "c": "Å"}, "notes": ["The measured volume is a single paper's, mostly at room temperature, and other papers' can differ from it by 1 or 2%.", "A calculated cell leaves out zero-point and thermal expansion, unless its method names them.", "The starting structure is a measured one from the Crystallography Open Database, with 4 atoms in the primitive cell.", "A method without structure_from relaxed the crystal itself. Its time sums all of its runs on this crystal, with any search of magnetic orders. A method with structure_from starts from that ground state, whose runs its time leaves out, and so does one with relaxed_again_from, which then relaxes the crystal by its own method. Runs on elements and free atoms, which many crystals share, are mostly left out too. Machines differ, so like runs' times can differ severalfold. K-points are counted before symmetry."], "measured": [{"quantity": "volume", "value": 6.9, "conditions": "at an unlisted temperature", "source": "Wyckoff, Crystal Structures, volume 1, 1963; COD 9008861"}, {"quantity": "a", "value": 2.698, "conditions": "at an unlisted temperature", "source": "Wyckoff, Crystal Structures, volume 1, 1963; COD 9008861"}, {"quantity": "c", "value": 4.38, "conditions": "at an unlisted temperature", "source": "Wyckoff, Crystal Structures, volume 1, 1963; COD 9008861"}], "calculated": {"the local density approximation": [{"method": "LDA", "program": "our DFT code", "values": {"volume": 6.65, "a": 2.665, "c": 4.329}, "minus_measured": {"volume": -0.25, "a": -0.033, "c": -0.051}, "volume_above_measured_percent": -3.6, "vCPU_hours": 0.011, "longest_run": "Our DFT code, LDA single point (4 atoms, 486 k-points, spin-polarised): 3 s on 4 vCPUs (Intel Xeon)"}], "GGAs": [{"method": "AM05", "program": "VASP 6.6.1", "values": {"volume": 6.91, "a": 2.699, "c": 4.381}, "minus_measured": {"volume": 0.01, "a": 0.001, "c": 0.001}, "volume_above_measured_percent": 0.1}, {"method": "BLYP", "program": "our DFT code", "values": {"volume": 7.12, "a": 2.725, "c": 4.429}, "minus_measured": {"volume": 0.22, "a": 0.027, "c": 0.049}, "volume_above_measured_percent": 3.1, "vCPU_hours": 0.013, "longest_run": "Our DFT code, BLYP relaxation (4 atoms, 486 k-points, 5 steps): 4 s on 4 vCPUs (Intel Xeon)"}, {"method": "PBE", "program": "VASP 6.6.1", "values": {"volume": 7.05, "a": 2.716, "c": 4.411}, "minus_measured": {"volume": 0.15, "a": 0.018, "c": 0.031}, "volume_above_measured_percent": 2.1}, {"method": "PBE", "program": "our DFT code", "values": {"volume": 7.01, "a": 2.712, "c": 4.404}, "minus_measured": {"volume": 0.11, "a": 0.014, "c": 0.024}, "volume_above_measured_percent": 1.6, "vCPU_hours": 0.024, "longest_run": "Our DFT code, PBE single point (4 atoms, 486 k-points, spin-polarised): 7 s on 4 vCPUs (Intel Xeon)"}, {"method": "PBEsol", "program": "our DFT code", "values": {"volume": 6.87, "a": 2.693, "c": 4.373}, "minus_measured": {"volume": -0.03, "a": -0.005, "c": -0.007}, "volume_above_measured_percent": -0.5, "vCPU_hours": 0.012, "longest_run": "Our DFT code, PBEsol relaxation (4 atoms, 486 k-points, 4 steps): 5 s on 4 vCPUs (Intel Xeon)"}, {"method": "PBEsol", "program": "VASP 6.6.1", "values": {"volume": 6.9, "a": 2.697, "c": 4.379}, "minus_measured": {"volume": 0.0, "a": -0.001, "c": -0.001}, "volume_above_measured_percent": -0.1}, {"method": "revPBE", "program": "our DFT code", "values": {"volume": 7.15, "a": 2.729, "c": 4.431}, "minus_measured": {"volume": 0.25, "a": 0.031, "c": 0.051}, "volume_above_measured_percent": 3.5, "vCPU_hours": 0.01, "longest_run": "Our DFT code, revPBE relaxation (4 atoms, 486 k-points, 6 steps): 3 s on 4 vCPUs (Intel Xeon)"}, {"method": "RPBE", "program": "our DFT code", "values": {"volume": 7.18, "a": 2.734, "c": 4.439}, "minus_measured": {"volume": 0.28, "a": 0.036, "c": 0.059}, "volume_above_measured_percent": 4.1, "vCPU_hours": 0.011, "longest_run": "Our DFT code, RPBE relaxation (4 atoms, 486 k-points, 6 steps): 5 s on 4 vCPUs (Intel Xeon)"}, {"method": "PBEsol, at 300 K with vibrations, on the crystal relaxed again in that", "program": "Our DFT code; the learned potential PET-OMAD; the learned potential PET-MAD; the learned potential PET-OMat", "relaxed_again_from": "r²SCAN", "calculation": "quasi-harmonic phonons", "notes": ["Learned potentials only chose its wavevectors and screened its stability."], "values": {"volume": 6.98}, "details": {"volume": "and 6.87 without them"}, "minus_measured": {"volume": 0.08}, "vCPU_hours": 1.1, "longest_run": "Our DFT code, PBEsol single point (16 atoms, 96 k-points): 12 s on 4 vCPUs (Intel Xeon)"}], "GGAs with dispersion forces": [{"method": "BEEF-vdW", "program": "VASP 6.6.1", "values": {"volume": 7.11, "a": 2.724, "c": 4.423}, "minus_measured": {"volume": 0.21, "a": 0.026, "c": 0.043}, "volume_above_measured_percent": 3.0}, {"method": "optB86b-vdW", "program": "VASP 6.6.1", "values": {"volume": 6.96, "a": 2.705, "c": 4.394}, "minus_measured": {"volume": 0.06, "a": 0.007, "c": 0.014}, "volume_above_measured_percent": 0.8}, {"method": "optB88-vdW", "program": "VASP 6.6.1", "values": {"volume": 6.97, "a": 2.706, "c": 4.398}, "minus_measured": {"volume": 0.07, "a": 0.008, "c": 0.018}, "volume_above_measured_percent": 1.0}, {"method": "PBE+D3", "program": "our DFT code", "values": {"volume": 6.85, "a": 2.69, "c": 4.37}, "minus_measured": {"volume": -0.05, "a": -0.008, "c": -0.01}, "volume_above_measured_percent": -0.8, "vCPU_hours": 0.0089, "longest_run": "Our DFT code, PBE+D3 relaxation (4 atoms, 486 k-points, 5 steps): 2 s on 4 vCPUs (AMD EPYC)"}, {"method": "rev-vdW-DF2", "program": "VASP 6.6.1", "values": {"volume": 6.96, "a": 2.705, "c": 4.395}, "minus_measured": {"volume": 0.06, "a": 0.007, "c": 0.015}, "volume_above_measured_percent": 0.9}, {"method": "revPBE+D3", "program": "our DFT code", "values": {"volume": 6.81, "a": 2.685, "c": 4.361}, "minus_measured": {"volume": -0.09, "a": -0.013, "c": -0.019}, "volume_above_measured_percent": -1.4, "vCPU_hours": 0.011, "longest_run": "Our DFT code, revPBE+D3 single point (4 atoms, 486 k-points, spin-polarised): 4 s on 4 vCPUs (Intel Xeon)"}, {"method": "rVV10", "program": "VASP 6.6.1", "values": {"volume": 7.08, "a": 2.72, "c": 4.421}, "minus_measured": {"volume": 0.18, "a": 0.022, "c": 0.041}, "volume_above_measured_percent": 2.6}, {"method": "vdW-DF-cx", "program": "VASP 6.6.1", "values": {"volume": 6.97, "a": 2.706, "c": 4.395}, "minus_measured": {"volume": 0.07, "a": 0.008, "c": 0.015}, "volume_above_measured_percent": 0.9}, {"method": "vdW-DF2", "program": "VASP 6.6.1", "values": {"volume": 7.2, "a": 2.735, "c": 4.45}, "minus_measured": {"volume": 0.3, "a": 0.037, "c": 0.07}, "volume_above_measured_percent": 4.4}, {"method": "vdW-DF3-opt2", "program": "VASP 6.6.1", "values": {"volume": 6.93, "a": 2.701, "c": 4.389}, "minus_measured": {"volume": 0.03, "a": 0.003, "c": 0.009}, "volume_above_measured_percent": 0.4}], "meta-GGAs": [{"method": "LAK", "program": "VASP 6.6.1", "values": {"volume": 6.94, "a": 2.703, "c": 4.39}, "minus_measured": {"volume": 0.04, "a": 0.005, "c": 0.01}, "volume_above_measured_percent": 0.6}, {"method": "MS2", "program": "VASP 6.6.1", "values": {"volume": 6.82, "a": 2.686, "c": 4.365}, "minus_measured": {"volume": -0.08, "a": -0.012, "c": -0.015}, "volume_above_measured_percent": -1.2}, {"method": "revTPSS", "program": "VASP 6.6.1", "values": {"volume": 6.96, "a": 2.705, "c": 4.395}, "minus_measured": {"volume": 0.06, "a": 0.007, "c": 0.015}, "volume_above_measured_percent": 0.9}, {"method": "r²SCAN", "program": "our DFT code", "values": {"volume": 6.85, "a": 2.69, "c": 4.37}, "minus_measured": {"volume": -0.05, "a": -0.008, "c": -0.01}, "volume_above_measured_percent": -0.8, "vCPU_hours": 0.016, "longest_run": "Our DFT code, r²SCAN single point (4 atoms, 486 k-points, spin-polarised): 5 s on 4 vCPUs (Intel Xeon 6975P-C)"}, {"method": "r²SCAN", "program": "VASP 6.6.1", "values": {"volume": 6.88, "a": 2.695, "c": 4.375}, "minus_measured": {"volume": -0.02, "a": -0.003, "c": -0.005}, "volume_above_measured_percent": -0.4}, {"method": "r²SCAN", "program": "ABINIT 10.8.3", "values": {"volume": 6.86, "a": 2.692, "c": 4.372}, "minus_measured": {"volume": -0.04, "a": -0.006, "c": -0.008}, "volume_above_measured_percent": -0.6}, {"method": "r²SCAN+D3", "program": "our DFT code", "values": {"volume": 6.77, "a": 2.681, "c": 4.354}, "minus_measured": {"volume": -0.13, "a": -0.017, "c": -0.026}, "volume_above_measured_percent": -1.9, "vCPU_hours": 0.018, "longest_run": "Our DFT code, r²SCAN+D3 relaxation (4 atoms, 486 k-points, 5 steps): 6 s on 4 vCPUs (Intel Xeon)"}, {"method": "r²SCAN+D4", "program": "our DFT code", "values": {"volume": 6.79, "a": 2.683, "c": 4.358}, "minus_measured": {"volume": -0.11, "a": -0.015, "c": -0.022}, "volume_above_measured_percent": -1.6, "vCPU_hours": 0.013, "longest_run": "Our DFT code, r²SCAN+D4 single point (4 atoms, 486 k-points, spin-polarised): 4 s on 4 vCPUs (Intel Xeon)"}, {"method": "r²SCAN+rVV10", "program": "our DFT code", "values": {"volume": 6.82, "a": 2.687, "c": 4.364}, "minus_measured": {"volume": -0.08, "a": -0.011, "c": -0.016}, "volume_above_measured_percent": -1.2, "vCPU_hours": 0.017, "longest_run": "Our DFT code, r²SCAN+rVV10 single point (4 atoms, 486 k-points, spin-polarised): 4 s on 4 vCPUs (Intel Xeon)"}, {"method": "SCAN", "program": "VASP 6.6.1", "values": {"volume": 6.83, "a": 2.687, "c": 4.366}, "minus_measured": {"volume": -0.07, "a": -0.011, "c": -0.014}, "volume_above_measured_percent": -1.1}, {"method": "r²SCAN, at 300 K with vibrations", "program": "Our DFT code; the learned potential PET-OMAD; the learned potential PET-MAD; the learned potential PET-OMat", "structure_from": "r²SCAN", "calculation": "quasi-harmonic phonons", "notes": ["Learned potentials only chose its wavevectors and screened its stability."], "values": {"volume": 6.96}, "details": {"volume": "and 6.85 without them"}, "minus_measured": {"volume": 0.06}, "vCPU_hours": 2.5, "longest_run": "Our DFT code, r²SCAN single point (16 atoms, 96 k-points): 32 s on 4 vCPUs (Intel Xeon)"}], "hybrid functionals": [{"method": "B3LYP", "program": "our DFT code", "values": {"volume": 6.91, "a": 2.699, "c": 4.384}, "minus_measured": {"volume": 0.01, "a": 0.001, "c": 0.004}, "volume_above_measured_percent": 0.2, "vCPU_hours": 0.29, "longest_run": "Our DFT code, B3LYP relaxation (4 atoms, 144 k-points, 4 steps): 60 s on 16 vCPUs (Intel Xeon)"}, {"method": "HSE06", "program": "our DFT code", "values": {"volume": 6.81, "a": 2.686, "c": 4.359}, "minus_measured": {"volume": -0.09, "a": -0.012, "c": -0.021}, "volume_above_measured_percent": -1.4, "vCPU_hours": 0.2, "longest_run": "Our DFT code, HSE06 relaxation (4 atoms, 144 k-points, 4 steps): 38 s on 16 vCPUs (Intel Xeon)"}, {"method": "HSE06", "program": "VASP 6.6.1", "values": {"volume": 6.84, "a": 2.69, "c": 4.368}, "minus_measured": {"volume": -0.06, "a": -0.008, "c": -0.012}, "volume_above_measured_percent": -0.9}, {"method": "HSE06+D3", "program": "our DFT code", "values": {"volume": 6.66, "a": 2.666, "c": 4.327}, "minus_measured": {"volume": -0.24, "a": -0.032, "c": -0.053}, "volume_above_measured_percent": -3.5, "vCPU_hours": 0.072, "longest_run": "Our DFT code, HSE06+D3 relaxation (4 atoms, 144 k-points, 6 steps): 10 s on 16 vCPUs (Intel Xeon)"}, {"method": "HSEsol", "program": "our DFT code", "values": {"volume": 6.71, "a": 2.673, "c": 4.338}, "minus_measured": {"volume": -0.19, "a": -0.025, "c": -0.042}, "volume_above_measured_percent": -2.8, "vCPU_hours": 0.11, "longest_run": "Our DFT code, HSEsol relaxation (4 atoms, 144 k-points, 4 steps): 18 s on 16 vCPUs (Intel Xeon)"}, {"method": "PBE0", "program": "our DFT code", "values": {"volume": 6.81, "a": 2.686, "c": 4.36}, "minus_measured": {"volume": -0.09, "a": -0.012, "c": -0.02}, "volume_above_measured_percent": -1.3, "vCPU_hours": 0.067, "longest_run": "Our DFT code, PBE0 relaxation (4 atoms, 144 k-points, 4 steps): 9 s on 16 vCPUs (Intel Xeon)"}, {"method": "r²SCAN0", "program": "our DFT code", "values": {"volume": 6.73, "a": 2.675, "c": 4.342}, "minus_measured": {"volume": -0.17, "a": -0.023, "c": -0.038}, "volume_above_measured_percent": -2.5, "vCPU_hours": 0.058, "longest_run": "Our DFT code, r²SCAN0 relaxation (4 atoms, 144 k-points, 4 steps): 7 s on 16 vCPUs (Intel Xeon)"}, {"method": "r²SCANh", "program": "our DFT code", "values": {"volume": 6.8, "a": 2.684, "c": 4.359}, "minus_measured": {"volume": -0.1, "a": -0.014, "c": -0.021}, "volume_above_measured_percent": -1.5, "vCPU_hours": 0.071, "longest_run": "Our DFT code, r²SCANh relaxation (4 atoms, 144 k-points, 4 steps): 6 s on 16 vCPUs (Intel Xeon)"}], "quantum Monte Carlo and coupled clusters": [{"method": "AFQMC", "program": "Our DFT code; VASP 6.6.1", "structure_from": "r²SCAN", "calculation": "AFQMC on the volume", "qualified_as": {"volume": "in a supercell of 12 atoms, carried to the infinite crystal by the RPA"}, "uncertainty_of_the_calculation": {"volume": 0.08}, "values": {"volume": 6.92}, "minus_measured": {"volume": 0.02}, "notes_on_the_results": {"notes": ["Our DFT code calculated the energy by auxiliary-field quantum Monte Carlo (AFQMC) at 6.20, 6.85 and 7.57 Å³ per atom, in a supercell of 12 atoms at one k-point, with a basis made from PBEsol's orbitals. VASP carried it to the infinite crystal by the random-phase approximation (RPA) on Hartree–Fock orbitals. The cell's shape changes as it does under a slight pressure in r²SCAN."]}}]}, "without_a_value": [{"methods": ["r²SCAN-L in VASP"], "why": "Our set-up doesn't run it."}, {"methods": ["OFR2 in VASP"], "why": "Our set-up doesn't run it."}]}